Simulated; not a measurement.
{"formula": "AlAs", "space_group": "F-43m", "property": "thermal conductivity of the lattice", "units": {"thermal conductivity of the lattice": "W/(m K)"}, "notes": ["Defects scatter too, so a real sample's value tends to lie below a perfect crystal's.", "The starting structure is a measured one from the Crystallography Open Database, with 2 atoms in the primitive cell.", "A method without structure_from relaxed the crystal itself. Its time sums all of its runs on this crystal, with any search of magnetic orders. A method with structure_from starts from that ground state, whose runs its time leaves out, and so does one with relaxed_again_from, which then relaxes the crystal by its own method. Runs on elements and free atoms, which many crystals share, are mostly left out too. Machines differ, so like runs' times can differ severalfold. K-points are counted before symmetry."], "measured": [{"quantity": "thermal conductivity of the lattice", "value": 98, "conditions": "at 300 K", "source": "quoted by Toher et al., arXiv:1407.7789, 2014"}], "calculated": {"other methods": [{"method": "Slack's formula on r²SCAN's elastic constants, at 300 K", "program": "dft", "structure_from": "r²SCAN", "calculation": "Christoffel's equation for sound", "notes": ["This is Slack's formula, with a Grüneisen parameter that is only guessed from Poisson's ratio. No scattering of phonons was calculated, and it is often over twofold off."], "values": {"thermal conductivity of the lattice": 27.9}, "minus_measured": {"thermal conductivity of the lattice": -70.1}, "vCPU_hours": 0.017, "longest_run": "r²SCAN relaxation in a fixed cell for the elastic constants (2 atoms, 7×7×7 k-mesh, 3 steps): 10 s on 4 vCPUs (Intel Xeon)"}]}}